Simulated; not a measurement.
{"formula": "PbBi2S4", "space_group": "Pnma", "property": "cell", "units": {"volume": "Å³ per atom", "a": "Å", "b": "Å", "c": "Å"}, "notes": ["The measured volume is a single paper's, mostly at room temperature, and other papers' can differ from it by 1 or 2%.", "A calculated cell leaves out zero-point and thermal expansion, unless its method names them.", "The starting structure is a measured one from the Crystallography Open Database, with 28 atoms in the primitive cell.", "A method without structure_from relaxed the crystal itself. Its time sums all of its runs on this crystal, with any search of magnetic orders. A method with structure_from starts from that ground state, whose runs its time leaves out, and so does one with relaxed_again_from, which then relaxes the crystal by its own method. Runs on elements and free atoms, which many crystals share, are mostly left out too. Machines differ, so like runs' times can differ severalfold. K-points are counted before symmetry."], "caution": "Some of these results are doubtful; see the notes after them.", "measured": [{"quantity": "volume", "value": 25.03, "conditions": "at an unlisted temperature", "source": "Olsen et al., Physics and Chemistry of Minerals, 2007; COD 9010916"}, {"quantity": "a", "value": 11.802, "conditions": "at an unlisted temperature", "source": "Olsen et al., Physics and Chemistry of Minerals, 2007; COD 9010916"}, {"quantity": "b", "value": 4.076, "conditions": "at an unlisted temperature", "source": "Olsen et al., Physics and Chemistry of Minerals, 2007; COD 9010916"}, {"quantity": "c", "value": 14.569, "conditions": "at an unlisted temperature", "source": "Olsen et al., Physics and Chemistry of Minerals, 2007; COD 9010916"}], "calculated": {"the local density approximation": [{"method": "LDA", "program": "our DFT code", "values": {"volume": 23.7, "a": 11.522, "b": 4.019, "c": 14.33}, "minus_measured": {"volume": -1.33, "a": -0.28, "b": -0.057, "c": -0.239}, "volume_above_measured_percent": -5.3, "vCPU_hours": 0.64, "longest_run": "Our DFT code, LDA relaxation (28 atoms, 12 k-points, 8 steps): 88 s on 4 vCPUs (Intel Xeon)"}], "GGAs": [{"method": "AM05", "program": "VASP 6.6.1", "caution": "Some of these results are doubtful; see the notes after them.", "values": {"volume": 25.66, "a": 12.156, "b": 4.018, "c": 14.707}, "minus_measured": {"volume": 0.63, "a": 0.354, "b": -0.058, "c": 0.138}, "volume_above_measured_percent": 2.5}, {"method": "BLYP", "program": "our DFT code", "caution": "Some of these results are doubtful; see the notes after them.", "values": {"volume": 29.56}, "minus_measured": {"volume": 4.53}, "volume_above_measured_percent": 18.1, "vCPU_hours": 0.76, "longest_run": "Our DFT code, BLYP relaxation (28 atoms, 12 k-points, 11 steps): 2.2 min on 4 vCPUs (Intel Xeon)"}, {"method": "PBE", "program": "our DFT code", "caution": "Some of these results are doubtful; see the notes after them.", "values": {"volume": 26.86, "a": 12.403, "b": 4.065, "c": 14.918}, "minus_measured": {"volume": 1.83, "a": 0.601, "b": -0.011, "c": 0.349}, "volume_above_measured_percent": 7.3, "vCPU_hours": 0.83, "longest_run": "Our DFT code, PBE relaxation (28 atoms, 12 k-points, 12 steps): 1.8 min on 4 vCPUs (Intel Xeon)"}, {"method": "PBEsol", "program": "our DFT code", "values": {"volume": 24.37, "a": 11.65, "b": 4.05, "c": 14.459}, "minus_measured": {"volume": -0.66, "a": -0.152, "b": -0.026, "c": -0.11}, "volume_above_measured_percent": -2.7, "vCPU_hours": 0.79, "longest_run": "Our DFT code, PBEsol relaxation (28 atoms, 12 k-points, 9 steps): 96 s on 4 vCPUs (Intel Xeon)"}, {"method": "revPBE", "program": "our DFT code", "caution": "Some of these results are doubtful; see the notes after them.", "values": {"volume": 28.19}, "minus_measured": {"volume": 3.16}, "volume_above_measured_percent": 12.6, "vCPU_hours": 0.71, "longest_run": "Our DFT code, revPBE relaxation (28 atoms, 12 k-points, 9 steps): 1.8 min on 4 vCPUs (Intel Xeon)"}, {"method": "RPBE", "program": "our DFT code", "caution": "Some of these results are doubtful; see the notes after them.", "values": {"volume": 28.85}, "minus_measured": {"volume": 3.82}, "volume_above_measured_percent": 15.2, "vCPU_hours": 1.2, "longest_run": "Our DFT code, RPBE relaxation (28 atoms, 12 k-points, 13 steps): 2.1 min on 4 vCPUs (Intel Xeon)"}, {"method": "PBEsol, at 300 K with vibrations, on the crystal relaxed again in that", "program": "Our DFT code; the learned potential PET-OMAD; the learned potential PET-MAD; the learned potential PET-OMat", "relaxed_again_from": "r²SCAN+rVV10", "calculation": "quasi-harmonic phonons", "notes": ["Learned potentials only chose its wavevectors and screened its stability."], "values": {"volume": 24.76}, "details": {"volume": "and 24.37 without them"}, "minus_measured": {"volume": -0.27}, "vCPU_hours": 24, "longest_run": "Our DFT code, PBEsol single point (112 atoms, 12 k-points): 3.0 min on 16 vCPUs (Intel Xeon)"}], "GGAs with dispersion forces": [{"method": "BEEF-vdW", "program": "VASP 6.6.1", "caution": "Some of these results are doubtful; see the notes after them.", "values": {"volume": 27.33, "a": 12.462, "b": 4.096, "c": 14.992}, "minus_measured": {"volume": 2.3, "a": 0.66, "b": 0.02, "c": 0.423}, "volume_above_measured_percent": 9.2}, {"method": "optB86b-vdW", "program": "VASP 6.6.1", "values": {"volume": 24.97, "a": 11.728, "b": 4.087, "c": 14.583}, "minus_measured": {"volume": -0.06, "a": -0.074, "b": 0.011, "c": 0.014}, "volume_above_measured_percent": -0.3}, {"method": "optB88-vdW", "program": "VASP 6.6.1", "values": {"volume": 25.54, "a": 11.842, "b": 4.114, "c": 14.677}, "minus_measured": {"volume": 0.51, "a": 0.04, "b": 0.038, "c": 0.108}, "volume_above_measured_percent": 2.0}, {"method": "PBE+D3", "program": "our DFT code", "values": {"volume": 24.56, "a": 11.673, "b": 4.067, "c": 14.486}, "minus_measured": {"volume": -0.47, "a": -0.129, "b": -0.009, "c": -0.083}, "volume_above_measured_percent": -1.9, "vCPU_hours": 0.79, "longest_run": "Our DFT code, PBE+D3 relaxation (28 atoms, 12 k-points, 9 steps): 1.7 min on 4 vCPUs (Intel Xeon)"}, {"method": "rev-vdW-DF2", "program": "VASP 6.6.1", "values": {"volume": 25.07, "a": 11.75, "b": 4.093, "c": 14.596}, "minus_measured": {"volume": 0.04, "a": -0.052, "b": 0.017, "c": 0.027}, "volume_above_measured_percent": 0.2}, {"method": "revPBE+D3", "program": "our DFT code", "values": {"volume": 24.12, "a": 11.592, "b": 4.05, "c": 14.386}, "minus_measured": {"volume": -0.91, "a": -0.21, "b": -0.026, "c": -0.183}, "volume_above_measured_percent": -3.6, "vCPU_hours": 0.62, "longest_run": "Our DFT code, revPBE+D3 relaxation (28 atoms, 12 k-points, 8 steps): 89 s on 4 vCPUs (Intel Xeon)"}, {"method": "rVV10", "program": "VASP 6.6.1", "values": {"volume": 26.06, "a": 11.921, "b": 4.144, "c": 14.771}, "minus_measured": {"volume": 1.03, "a": 0.119, "b": 0.068, "c": 0.202}, "volume_above_measured_percent": 4.1}, {"method": "vdW-DF-cx", "program": "VASP 6.6.1", "values": {"volume": 24.49, "a": 11.641, "b": 4.065, "c": 14.493}, "minus_measured": {"volume": -0.54, "a": -0.161, "b": -0.011, "c": -0.076}, "volume_above_measured_percent": -2.1}, {"method": "vdW-DF2", "program": "VASP 6.6.1", "caution": "Some of these results are doubtful; see the notes after them.", "values": {"volume": 29.01, "a": 12.701, "b": 4.186, "c": 15.278}, "minus_measured": {"volume": 3.98, "a": 0.899, "b": 0.11, "c": 0.709}, "volume_above_measured_percent": 15.9}, {"method": "vdW-DF3-opt2", "program": "VASP 6.6.1", "values": {"volume": 24.94, "a": 11.72, "b": 4.087, "c": 14.579}, "minus_measured": {"volume": -0.09, "a": -0.082, "b": 0.011, "c": 0.01}, "volume_above_measured_percent": -0.4}], "meta-GGAs": [{"method": "LAK", "program": "VASP 6.6.1", "caution": "Some of these results are doubtful; see the notes after them.", "values": {"volume": 28.17, "a": 12.673, "b": 4.119, "c": 15.105}, "minus_measured": {"volume": 3.14, "a": 0.871, "b": 0.043, "c": 0.536}, "volume_above_measured_percent": 12.5}, {"method": "MS2", "program": "VASP 6.6.1", "values": {"volume": 24.94, "a": 11.793, "b": 4.064, "c": 14.568}, "minus_measured": {"volume": -0.09, "a": -0.009, "b": -0.012, "c": -0.001}, "volume_above_measured_percent": -0.4}, {"method": "OFR2", "program": "VASP 6.6.1", "values": {"volume": 24.61, "a": 11.703, "b": 4.061, "c": 14.498}, "minus_measured": {"volume": -0.42, "a": -0.099, "b": -0.015, "c": -0.071}, "volume_above_measured_percent": -1.7}, {"method": "revTPSS", "program": "VASP 6.6.1", "values": {"volume": 24.89, "a": 11.708, "b": 4.091, "c": 14.554}, "minus_measured": {"volume": -0.14, "a": -0.094, "b": 0.015, "c": -0.015}, "volume_above_measured_percent": -0.5}, {"method": "r²SCAN", "program": "our DFT code", "values": {"volume": 26.08, "a": 12.212, "b": 4.052, "c": 14.76}, "minus_measured": {"volume": 1.05, "a": 0.41, "b": -0.024, "c": 0.191}, "volume_above_measured_percent": 4.2, "vCPU_hours": 0.77, "longest_run": "Our DFT code, r²SCAN single point (28 atoms, 12 k-points, spin-polarised): 98 s on 4 vCPUs (Intel Xeon)"}, {"method": "r²SCAN", "program": "VASP 6.6.1", "values": {"volume": 26.13, "a": 12.222, "b": 4.055, "c": 14.765}, "minus_measured": {"volume": 1.1, "a": 0.42, "b": -0.021, "c": 0.196}, "volume_above_measured_percent": 4.4}, {"method": "r²SCAN+D3", "program": "our DFT code", "values": {"volume": 25.03, "a": 11.876, "b": 4.054, "c": 14.559}, "minus_measured": {"volume": 0.0, "a": 0.074, "b": -0.022, "c": -0.01}, "volume_above_measured_percent": 0.0, "vCPU_hours": 0.62, "longest_run": "Our DFT code, r²SCAN+D3 single point (28 atoms, 12 k-points, spin-polarised): 86 s on 4 vCPUs (Intel Xeon)"}, {"method": "r²SCAN+D4", "program": "our DFT code", "values": {"volume": 25.34, "a": 11.976, "b": 4.052, "c": 14.622}, "minus_measured": {"volume": 0.31, "a": 0.174, "b": -0.024, "c": 0.053}, "volume_above_measured_percent": 1.2, "vCPU_hours": 0.78, "longest_run": "Our DFT code, r²SCAN+D4 single point (28 atoms, 12 k-points, spin-polarised): 98 s on 4 vCPUs (Intel Xeon)"}, {"method": "r²SCAN+rVV10", "program": "our DFT code", "values": {"volume": 25.01, "a": 11.846, "b": 4.062, "c": 14.552}, "minus_measured": {"volume": -0.02, "a": 0.044, "b": -0.014, "c": -0.017}, "volume_above_measured_percent": -0.1, "vCPU_hours": 0.51, "longest_run": "Our DFT code, r²SCAN+rVV10 single point with band energies (28 atoms, 12 k-points, bands at 21 k-points): 84 s on 4 vCPUs (Intel Xeon Platinum 8488C)"}, {"method": "SCAN", "program": "VASP 6.6.1", "caution": "Some of these results are doubtful; see the notes after them.", "values": {"volume": 26.02, "a": 12.19, "b": 4.047, "c": 14.765}, "minus_measured": {"volume": 0.99, "a": 0.388, "b": -0.029, "c": 0.196}, "volume_above_measured_percent": 3.9}], "hybrid functionals": [{"method": "B3LYP", "program": "our DFT code", "caution": "Some of these results are doubtful; see the notes after them.", "values": {"volume": 28.72}, "minus_measured": {"volume": 3.69}, "volume_above_measured_percent": 14.7, "vCPU_hours": 2.1, "longest_run": "Our DFT code, r²SCAN single point (28 atoms, 12 k-points, spin-polarised): 98 s on 4 vCPUs (Intel Xeon)"}, {"method": "HSE06", "program": "our DFT code", "caution": "Some of these results are doubtful; see the notes after them.", "values": {"volume": 26.2, "a": 12.303, "b": 4.035, "c": 14.778}, "minus_measured": {"volume": 1.17, "a": 0.501, "b": -0.041, "c": 0.209}, "volume_above_measured_percent": 4.7, "vCPU_hours": 3.4, "longest_run": "Our DFT code, HSE06 relaxation (28 atoms, 10 k-points, 9 steps): 2.8 min on 32 vCPUs (Intel Xeon)"}, {"method": "HSE06+D3", "program": "our DFT code", "values": {"volume": 23.75, "a": 11.545, "b": 4.022, "c": 14.32}, "minus_measured": {"volume": -1.28, "a": -0.257, "b": -0.054, "c": -0.249}, "volume_above_measured_percent": -5.1, "vCPU_hours": 2.1, "longest_run": "Our DFT code, HSE06+D3 relaxation (28 atoms, 10 k-points, 9 steps): 83 s on 32 vCPUs (AMD EPYC)"}, {"method": "HSEsol", "program": "our DFT code", "values": {"volume": 24.39, "a": 11.727, "b": 4.03, "c": 14.453}, "minus_measured": {"volume": -0.64, "a": -0.075, "b": -0.046, "c": -0.116}, "volume_above_measured_percent": -2.5, "vCPU_hours": 11, "longest_run": "Our DFT code, HSEsol relaxation (28 atoms, 10 k-points, 14 steps): 14 min on 32 vCPUs (AMD EPYC)"}, {"method": "PBE0", "program": "our DFT code", "caution": "Some of these results are doubtful; see the notes after them.", "values": {"volume": 26.19, "a": 12.302, "b": 4.035, "c": 14.776}, "minus_measured": {"volume": 1.16, "a": 0.5, "b": -0.041, "c": 0.207}, "volume_above_measured_percent": 4.6, "vCPU_hours": 2.6, "longest_run": "Our DFT code, PBE0 relaxation (28 atoms, 10 k-points, 9 steps): 2.5 min on 32 vCPUs (Intel Xeon)"}, {"method": "r²SCAN0", "program": "our DFT code", "caution": "Some of these results are doubtful; see the notes after them.", "values": {"volume": 25.85, "a": 12.205, "b": 4.033, "c": 14.707}, "minus_measured": {"volume": 0.82, "a": 0.403, "b": -0.043, "c": 0.138}, "volume_above_measured_percent": 3.3, "vCPU_hours": 2.1, "longest_run": "Our DFT code, r²SCAN single point (28 atoms, 12 k-points, spin-polarised): 98 s on 4 vCPUs (Intel Xeon)"}, {"method": "r²SCANh", "program": "our DFT code", "caution": "Some of these results are doubtful; see the notes after them.", "values": {"volume": 25.99, "a": 12.209, "b": 4.044, "c": 14.743}, "minus_measured": {"volume": 0.96, "a": 0.407, "b": -0.032, "c": 0.174}, "volume_above_measured_percent": 3.9, "vCPU_hours": 1.6, "longest_run": "Our DFT code, r²SCAN single point (28 atoms, 12 k-points, spin-polarised): 98 s on 4 vCPUs (Intel Xeon)"}]}, "without_a_value": [{"methods": ["AFQMC on the volume"], "why": "Our set-up doesn't run it: Its cell has over 168 electrons to be walked, which is too many for the memory that a run is given here."}], "notes_on_the_results": {"notes_on_several_methods": [{"methods": ["AM05", "BLYP", "PBE", "revPBE", "RPBE", "BEEF-vdW", "vdW-DF2", "LAK", "r²SCAN in VASP 6.6.1", "SCAN", "B3LYP", "HSE06", "PBE0", "r²SCAN0", "r²SCANh"], "note": "Its relaxation moved far from the starting structure, so its bonding may differ from the real crystal's."}]}}